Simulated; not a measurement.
{"formula": "HoIr2", "space_group": "Fd-3m", "property": "magnetic order and moments", "units": {}, "notes": ["A real order can be non-collinear, or repeat over a longer distance than any of the few arrangements that are calculated.", "The measured volume is a single paper's, mostly at room temperature, and other papers' can differ from it by 1 or 2%.", "The starting structure is a measured one from the Crystallography Open Database, with 6 atoms in the primitive cell.", "Our PAW files hold the 4f electrons of Ho in the core, as those of a trivalent ion, so its 4f moments and levels are left out unless a method treats that shell by name.", "A method without structure_from relaxed the crystal itself. Its time sums all of its runs on this crystal, with any search of magnetic orders. A method with structure_from starts from that ground state, whose runs its time leaves out, and so does one with relaxed_again_from, which then relaxes the crystal by its own method. Runs on elements and free atoms, which many crystals share, are mostly left out too. Machines differ, so like runs' times can differ severalfold. K-points are counted before symmetry."], "measured": [{"quantity": "magnetic order of Ho", "value": "ferromagnetic", "conditions": "of the Ho moments, by neutron diffraction", "source": "Felcher and Koehler, Journal de Physique, 1964", "remark": "The calculation holds the 4f electrons of Ho in the core, and so leaves out their moments."}], "calculated": {"the local density approximation": [{"method": "LDA, among collinear orders", "program": "our DFT code", "values": {"magnetic order of Ho": "none"}, "volume_above_measured_percent": -3.5, "vCPU_hours": 0.059, "longest_run": "Our DFT code, LDA relaxation (6 atoms, 7×7×7 k-mesh, 4 steps): 15 s on 4 vCPUs (Intel Xeon)"}], "GGAs": [{"method": "AM05, among collinear orders", "program": "VASP 6.6.1", "values": {"magnetic order of Ho": "none"}, "volume_above_measured_percent": -1.9}, {"method": "BLYP, among collinear orders", "program": "our DFT code", "values": {"magnetic order of Ho": "none"}, "volume_above_measured_percent": 6.9, "vCPU_hours": 0.069, "longest_run": "Our DFT code, BLYP relaxation (6 atoms, 7×7×7 k-mesh, 6 steps): 23 s on 4 vCPUs (Intel Xeon)"}, {"method": "PBE, among collinear orders", "program": "VASP 6.6.1", "values": {"magnetic order of Ho": "none"}, "volume_above_measured_percent": 2.2}, {"method": "PBE, among collinear orders", "program": "our DFT code", "values": {"magnetic order of Ho": "none"}, "volume_above_measured_percent": 2.2, "vCPU_hours": 0.049, "longest_run": "Our DFT code, PBE relaxation (6 atoms, 7×7×7 k-mesh, 5 steps): 14 s on 4 vCPUs (Intel Xeon)"}, {"method": "PBEsol, among collinear orders", "program": "our DFT code", "values": {"magnetic order of Ho": "none"}, "volume_above_measured_percent": -1.4, "vCPU_hours": 0.059, "longest_run": "Our DFT code, PBEsol relaxation (6 atoms, 7×7×7 k-mesh, 5 steps): 15 s on 4 vCPUs (Intel Xeon)"}, {"method": "PBEsol, among collinear orders", "program": "VASP 6.6.1", "values": {"magnetic order of Ho": "none"}, "volume_above_measured_percent": -1.4}, {"method": "revPBE, among collinear orders", "program": "our DFT code", "values": {"magnetic order of Ho": "none"}, "volume_above_measured_percent": 3.5, "vCPU_hours": 0.05, "longest_run": "Our DFT code, revPBE relaxation (6 atoms, 7×7×7 k-mesh, 5 steps): 19 s on 4 vCPUs (Intel Xeon)"}, {"method": "RPBE, among collinear orders", "program": "our DFT code", "values": {"magnetic order of Ho": "none"}, "volume_above_measured_percent": 4.0, "vCPU_hours": 0.059, "longest_run": "Our DFT code, RPBE relaxation (6 atoms, 7×7×7 k-mesh, 5 steps): 20 s on 4 vCPUs (Intel Xeon)"}], "GGAs with dispersion forces": [{"method": "BEEF-vdW, among collinear orders", "program": "VASP 6.6.1", "values": {"magnetic order of Ho": "none"}, "volume_above_measured_percent": 3.0}, {"method": "optB86b-vdW, among collinear orders", "program": "VASP 6.6.1", "values": {"magnetic order of Ho": "none"}, "volume_above_measured_percent": 0.3}, {"method": "optB88-vdW, among collinear orders", "program": "VASP 6.6.1", "values": {"magnetic order of Ho": "none"}, "volume_above_measured_percent": 2.1}, {"method": "PBE+D3, among collinear orders", "program": "our DFT code", "values": {"magnetic order of Ho": "none"}, "volume_above_measured_percent": -0.5, "vCPU_hours": 0.036, "longest_run": "Our DFT code, PBE+D3 relaxation (6 atoms, 7×7×7 k-mesh, 5 steps): 9 s on 4 vCPUs (AMD EPYC)"}, {"method": "rev-vdW-DF2, among collinear orders", "program": "VASP 6.6.1", "values": {"magnetic order of Ho": "none"}, "volume_above_measured_percent": 0.5}, {"method": "revPBE+D3, among collinear orders", "program": "our DFT code", "values": {"magnetic order of Ho": "none"}, "volume_above_measured_percent": -1.5, "vCPU_hours": 0.061, "longest_run": "Our DFT code, revPBE+D3 relaxation (6 atoms, 7×7×7 k-mesh, 5 steps): 20 s on 4 vCPUs (Intel Xeon)"}, {"method": "rVV10, among collinear orders", "program": "VASP 6.6.1", "values": {"magnetic order of Ho": "none"}, "volume_above_measured_percent": 5.2}, {"method": "vdW-DF-cx, among collinear orders", "program": "VASP 6.6.1", "values": {"magnetic order of Ho": "none"}, "volume_above_measured_percent": -0.9}, {"method": "vdW-DF2, among collinear orders", "program": "VASP 6.6.1", "values": {"magnetic order of Ho": "none"}, "volume_above_measured_percent": 10.3}, {"method": "vdW-DF3-opt2, among collinear orders", "program": "VASP 6.6.1", "values": {"magnetic order of Ho": "none"}, "volume_above_measured_percent": 0.2}], "meta-GGAs": [{"method": "LAK, among collinear orders", "program": "VASP 6.6.1", "values": {"magnetic order of Ho": "none"}, "volume_above_measured_percent": 2.9}, {"method": "MS2, among collinear orders", "program": "VASP 6.6.1", "values": {"magnetic order of Ho": "none"}, "volume_above_measured_percent": -1.8}, {"method": "OFR2, among collinear orders", "program": "VASP 6.6.1", "values": {"magnetic order of Ho": "none"}, "volume_above_measured_percent": -1.0}, {"method": "revTPSS, among collinear orders", "program": "VASP 6.6.1", "values": {"magnetic order of Ho": "none"}, "volume_above_measured_percent": -1.3}, {"method": "r²SCAN+D3, among collinear orders", "program": "our DFT code", "values": {"magnetic order of Ho": "none"}, "volume_above_measured_percent": -1.0, "vCPU_hours": 0.081, "longest_run": "Our DFT code, r²SCAN+D3 single point with band energies (6 atoms, 432 k-points, bands at 83 k-points): 13 s on 4 vCPUs (Intel Xeon)"}, {"method": "r²SCAN+D4, among collinear orders", "program": "our DFT code", "values": {"magnetic order of Ho": "none"}, "volume_above_measured_percent": -0.6, "vCPU_hours": 0.077, "longest_run": "Our DFT code, r²SCAN+D4 relaxation (6 atoms, 7×7×7 k-mesh, 5 steps): 12 s on 4 vCPUs (Intel Xeon)"}, {"method": "r²SCAN+rVV10, among collinear orders", "program": "our DFT code", "values": {"magnetic order of Ho": "none"}, "volume_above_measured_percent": -0.9}, {"method": "r²SCAN, among collinear orders", "program": "our DFT code", "values": {"magnetic order of Ho": "none"}, "volume_above_measured_percent": 0.2}, {"method": "r²SCAN, among collinear orders", "program": "VASP 6.6.1", "values": {"magnetic order of Ho": "none"}, "volume_above_measured_percent": 0.3}, {"method": "SCAN, among collinear orders", "program": "VASP 6.6.1", "values": {"magnetic order of Ho": "none"}, "volume_above_measured_percent": -2.3}], "hybrid functionals": [{"method": "B3LYP, among a few collinear orders from r²SCAN's search", "program": "our DFT code", "values": {"magnetic order of Ho": "none"}, "volume_above_measured_percent": 3.7, "vCPU_hours": 0.98, "longest_run": "Our DFT code, B3LYP relaxation (6 atoms, 5×5×5 k-mesh, 5 steps): 67 s on 16 vCPUs (AMD EPYC)"}, {"method": "HSE06+D3, among a few collinear orders from r²SCAN's search", "program": "our DFT code", "values": {"magnetic order of Ho": "none"}, "volume_above_measured_percent": -4.1, "vCPU_hours": 0.87, "longest_run": "Our DFT code, HSE06+D3 relaxation (6 atoms, 5×5×5 k-mesh, 5 steps): 59 s on 16 vCPUs (AMD EPYC)"}, {"method": "HSE06, among a few collinear orders from r²SCAN's search", "program": "our DFT code", "values": {"magnetic order of Ho": "none"}, "volume_above_measured_percent": -0.5}, {"method": "HSEsol, among a few collinear orders from r²SCAN's search", "program": "our DFT code", "values": {"magnetic order of Ho": "none"}, "volume_above_measured_percent": -2.7, "vCPU_hours": 0.74, "longest_run": "Our DFT code, HSEsol relaxation (6 atoms, 5×5×5 k-mesh, 5 steps): 63 s on 16 vCPUs (AMD EPYC)"}, {"method": "PBE0, among a few collinear orders from r²SCAN's search", "program": "our DFT code", "values": {"magnetic order of Ho": "none"}, "volume_above_measured_percent": -0.4, "vCPU_hours": 1.1, "longest_run": "Our DFT code, PBE0 relaxation (6 atoms, 5×5×5 k-mesh, 4 steps): 83 s on 16 vCPUs (AMD EPYC)"}, {"method": "r²SCAN0, among a few collinear orders from r²SCAN's search", "program": "our DFT code", "values": {"magnetic order of Ho": "none"}, "volume_above_measured_percent": -1.6, "vCPU_hours": 1.2, "longest_run": "Our DFT code, r²SCAN0 relaxation (6 atoms, 5×5×5 k-mesh, 5 steps): 1.7 min on 16 vCPUs (AMD EPYC)"}, {"method": "r²SCANh, among a few collinear orders from r²SCAN's search", "program": "our DFT code", "values": {"magnetic order of Ho": "none"}, "volume_above_measured_percent": -0.5, "vCPU_hours": 1.0, "longest_run": "Our DFT code, r²SCANh single point (6 atoms, 5×5×5 k-mesh, spin-polarised): 64 s on 16 vCPUs (Intel Xeon)"}]}, "without_a_value": [{"methods": ["HSE06 in VASP"], "why": "Our set-up doesn't run it."}, {"methods": ["r²SCAN in ABINIT"], "why": "Our set-up doesn't run it."}, {"methods": ["r²SCAN-L in VASP"], "why": "Our set-up doesn't run it."}]}